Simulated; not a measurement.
{"formula": "CoNb2O6", "space_group": "Pbcn", "property": "magnetic order and moments", "units": {}, "notes": ["A real order can be non-collinear, or repeat over a longer distance than any of the few arrangements that are calculated.", "A calculated order is given here only by its sort, so an antiferromagnetic one may have another pattern than the measured one.", "The measured volume is a single paper's, mostly at room temperature, and other papers' can differ from it by 1 or 2%.", "The starting structure is a measured one from the Crystallography Open Database, with 36 atoms in the primitive cell.", "The ground states with a U are in r²SCAN+U (U = 2.3 eV on Co) and PBE+U (U = 3.32 eV on Co).", "Each ground state has the lowest of a few collinear magnetic orders, which needn't be the real crystal's.", "A method without structure_from relaxed the crystal itself. Its time sums all of its runs on this crystal, with any search of magnetic orders. A method with structure_from starts from that ground state, whose runs its time leaves out, and so does one with relaxed_again_from, which then relaxes the crystal by its own method. Runs on elements and free atoms, which many crystals share, are mostly left out too. Machines differ, so like runs' times can differ severalfold. K-points are counted before symmetry."], "measured": [{"quantity": "magnetic order", "value": "antiferromagnetic", "conditions": "doubling the 5.7 Å axis, at low temperature", "source": "quoted by Cabrera et al., arXiv:1402.7355, 2014"}], "calculated": {"the local density approximation": [{"method": "LDA, among collinear orders", "program": "dft", "qualified_as": {"magnetic order": "undecided"}, "notes": ["The ground state's runs didn't search the filling of the open d or f shell, so a state of lower energy, perhaps with a gap, may have been missed."], "values": {"magnetic order": "antiferromagnetic"}, "volume_above_measured_percent": -9.3, "vCPU_hours": 13, "longest_run": "LDA single point (72 atoms, 30 k-points, spin-polarised, light settings): 12 min on 4 vCPUs (Intel Xeon)"}], "GGAs": [{"method": "BLYP, among collinear orders", "program": "dft", "qualified_as": {"magnetic order": "undecided"}, "values": {"magnetic order": "ferromagnetic"}, "volume_above_measured_percent": 5.5, "vCPU_hours": 3.7, "longest_run": "BLYP single point with band energies (36 atoms, 96 k-points, bands at 91 k-points, spin-polarised): 3.4 min on 16 vCPUs (Intel Xeon)"}, {"method": "PBE, among collinear orders", "program": "dft", "qualified_as": {"magnetic order": "undecided"}, "values": {"magnetic order": "ferromagnetic"}, "volume_above_measured_percent": 1.8, "vCPU_hours": 2.9, "longest_run": "PBE single point (36 atoms, 32 k-points, spin-polarised, light settings): 63 s on 16 vCPUs (Intel Xeon)"}, {"method": "PBEsol, among collinear orders", "program": "dft", "qualified_as": {"magnetic order": "undecided"}, "notes": ["The ground state's runs didn't search the filling of the open d or f shell, so a state of lower energy, perhaps with a gap, may have been missed."], "values": {"magnetic order": "ferromagnetic"}, "volume_above_measured_percent": -2.6, "vCPU_hours": 4.7, "longest_run": "PBEsol single point (72 atoms, 30 k-points, spin-polarised, light settings): 2.0 min on 16 vCPUs (Intel Xeon)"}, {"method": "revPBE, among collinear orders", "program": "dft", "qualified_as": {"magnetic order": "undecided"}, "values": {"magnetic order": "ferromagnetic"}, "volume_above_measured_percent": 4.3, "vCPU_hours": 3.9, "longest_run": "revPBE single point (72 atoms, 24 k-points, spin-polarised, light settings): 2.5 min on 16 vCPUs (Intel Xeon)"}, {"method": "RPBE, among collinear orders", "program": "dft", "qualified_as": {"magnetic order": "undecided"}, "values": {"magnetic order": "ferromagnetic"}, "volume_above_measured_percent": 5.3, "vCPU_hours": 2.7, "longest_run": "RPBE single point (72 atoms, 24 k-points, spin-polarised, light settings): 96 s on 16 vCPUs (Intel Xeon)"}], "GGAs with dispersion forces": [{"method": "PBE+D3, among collinear orders", "program": "dft", "qualified_as": {"magnetic order": "undecided"}, "caution": "Some of these results are doubtful; see the notes after them.", "values": {"magnetic order": "ferromagnetic"}, "volume_above_measured_percent": 0.1, "vCPU_hours": 3.1, "longest_run": "PBE+D3 single point with band energies (36 atoms, 96 k-points, bands at 4 k-points, spin-polarised): 78 s on 16 vCPUs (Intel Xeon)", "notes_on_the_results": {"notes": ["D3's coefficients change steeply with this crystal's size, which may have given it a false cell, energy, modulus or magnetic order."]}}, {"method": "revPBE+D3, among collinear orders", "program": "dft", "qualified_as": {"magnetic order": "undecided"}, "caution": "Some of these results are doubtful; see the notes after them.", "values": {"magnetic order": "ferromagnetic"}, "volume_above_measured_percent": 0.1, "vCPU_hours": 6.3, "longest_run": "revPBE+D3 single point (72 atoms, 48 k-points, spin-polarised): 3.9 min on 16 vCPUs (Intel Xeon)", "notes_on_the_results": {"notes": ["D3's coefficients change steeply with this crystal's size, which may have given it a false cell, energy, modulus or magnetic order."]}}], "meta-GGAs": [{"method": "r²SCAN+D3, among collinear orders", "program": "dft", "qualified_as": {"magnetic order": "undecided"}, "values": {"magnetic order": "ferromagnetic"}, "volume_above_measured_percent": -0.8, "vCPU_hours": 2.6, "longest_run": "r²SCAN+D3 single point (36 atoms, 96 k-points, spin-polarised): 1.9 min on 16 vCPUs (Intel Xeon)"}, {"method": "r²SCAN+D4, among collinear orders", "program": "dft", "qualified_as": {"magnetic order": "undecided"}, "values": {"magnetic order": "ferromagnetic"}, "volume_above_measured_percent": -1.0, "vCPU_hours": 3.7, "longest_run": "r²SCAN+D4 single point (72 atoms, 48 k-points, spin-polarised): 3.5 min on 16 vCPUs (Intel Xeon)"}, {"method": "r²SCAN+rVV10, among collinear orders", "program": "dft", "qualified_as": {"magnetic order": "undecided"}, "values": {"magnetic order": "ferromagnetic"}, "volume_above_measured_percent": -1.3, "vCPU_hours": 2.9, "longest_run": "r²SCAN+rVV10 single point (72 atoms, 48 k-points, spin-polarised): 83 s on 16 vCPUs (Intel Xeon)"}, {"method": "r²SCAN, among collinear orders", "program": "dft", "qualified_as": {"magnetic order": "undecided"}, "values": {"magnetic order": "ferromagnetic"}, "volume_above_measured_percent": -0.3, "vCPU_hours": 2.7, "longest_run": "r²SCAN single point (72 atoms, 48 k-points, spin-polarised): 78 s on 16 vCPUs (AMD EPYC)"}], "functionals with a Hubbard U": [{"method": "PBE+U, among collinear orders", "program": "dft", "qualified_as": {"magnetic order": "undecided"}, "values": {"magnetic order": "ferromagnetic"}, "volume_above_measured_percent": 3.5, "vCPU_hours": 3.5, "longest_run": "PBE+U search for the lowest filling of the orbitals (36 atoms, 9 k-points, spin-polarised, light settings): 5.0 min on 4 vCPUs (Intel Xeon)"}, {"method": "r²SCAN+U, among collinear orders", "program": "dft", "qualified_as": {"magnetic order": "undecided"}, "values": {"magnetic order": "ferromagnetic"}, "volume_above_measured_percent": 0.6, "vCPU_hours": 3.5, "longest_run": "r²SCAN+U search for the lowest filling of the orbitals (36 atoms, 9 k-points, spin-polarised, light settings): 7.0 min on 4 vCPUs (AMD EPYC)"}], "hybrid functionals": [{"method": "B3LYP, among a few collinear orders from r²SCAN's search", "program": "dft", "qualified_as": {"magnetic order": "undecided"}, "values": {"magnetic order": "ferromagnetic"}, "volume_above_measured_percent": 3.0, "vCPU_hours": 28, "longest_run": "B3LYP single point (72 atoms, 3 k-points, spin-polarised): 28 min on 32 vCPUs (Intel Xeon)"}, {"method": "HSE06+D3, among a few collinear orders from r²SCAN's search", "program": "dft", "qualified_as": {"magnetic order": "undecided"}, "caution": "Some of these results are doubtful; see the notes after them.", "values": {"magnetic order": "ferromagnetic"}, "volume_above_measured_percent": -1.9, "vCPU_hours": 19, "longest_run": "HSE06+D3 single point (72 atoms, 3 k-points, spin-polarised): 14 min on 32 vCPUs (Intel Xeon)", "notes_on_the_results": {"notes": ["D3's coefficients change steeply with this crystal's size, which may have given it a false cell, energy, modulus or magnetic order."]}}, {"method": "HSE06, among a few collinear orders from r²SCAN's search", "program": "dft", "qualified_as": {"magnetic order": "undecided"}, "values": {"magnetic order": "ferromagnetic"}, "volume_above_measured_percent": 0.2, "vCPU_hours": 20, "longest_run": "HSE06 single point (72 atoms, 3 k-points, spin-polarised): 18 min on 32 vCPUs (Intel Xeon)"}, {"method": "HSEsol, among a few collinear orders from r²SCAN's search", "program": "dft", "qualified_as": {"magnetic order": "undecided"}, "values": {"magnetic order": "ferromagnetic"}, "volume_above_measured_percent": -2.6, "vCPU_hours": 40, "longest_run": "HSEsol relaxation (72 atoms, 3 k-points, spin-polarised, 6 steps): 22 min on 32 vCPUs (AMD EPYC)"}, {"method": "PBE0, among a few collinear orders from r²SCAN's search", "program": "dft", "qualified_as": {"magnetic order": "undecided"}, "values": {"magnetic order": "ferromagnetic"}, "volume_above_measured_percent": 0.1, "vCPU_hours": 24, "longest_run": "PBE0 single point (72 atoms, 3 k-points, spin-polarised): 21 min on 32 vCPUs (Intel Xeon)"}, {"method": "r²SCAN0, among a few collinear orders from r²SCAN's search", "program": "dft", "qualified_as": {"magnetic order": "undecided"}, "values": {"magnetic order": "ferromagnetic"}, "volume_above_measured_percent": -1.1, "vCPU_hours": 17, "longest_run": "r²SCAN0 relaxation (72 atoms, 3 k-points, spin-polarised, 8 steps): 9.0 min on 32 vCPUs (Intel Xeon)"}, {"method": "r²SCANh, among a few collinear orders from r²SCAN's search", "program": "dft", "qualified_as": {"magnetic order": "undecided"}, "values": {"magnetic order": "ferromagnetic"}, "volume_above_measured_percent": -0.5, "vCPU_hours": 19, "longest_run": "r²SCANh single point (72 atoms, 3 k-points, spin-polarised): 15 min on 32 vCPUs (Intel Xeon)"}]}}